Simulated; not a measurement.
{"formula": "ZnTe", "space_group": "F-43m", "property": "formation and cohesive energy", "units": {"formation energy": "eV per atom", "cohesive energy": "eV per atom"}, "notes": ["A measured enthalpy of formation is usually for about 298 K, and from the elements in their standard states. It includes zero-point motion and the heat that the compound and its elements take up from 0 K, which a calculated formation energy leaves out.", "The measured volume is a single paper's, mostly at room temperature, and other papers' can differ from it by 1 or 2%.", "The starting structure is a measured one from the Crystallography Open Database, with 2 atoms in the primitive cell.", "A method without structure_from relaxed the crystal itself. Its time sums all of its runs on this crystal, with any search of magnetic orders. A method with structure_from starts from that ground state, whose runs its time leaves out, and so does one with relaxed_again_from, which then relaxes the crystal by its own method. Runs on elements and free atoms, which many crystals share, are mostly left out too. Machines differ, so like runs' times can differ severalfold. K-points are counted before symmetry."], "measured": [{"quantity": "enthalpy of formation", "value": -0.618, "conditions": "at 298 K, taken here to be of the form with space group F-43m", "source": "quoted by Naydenov and Pritula, arXiv:2312.01095, 2023"}, {"quantity": "cohesive energy", "value": 2.38, "conditions": "as an enthalpy, which we made from the first enthalpy of formation above and the elements' measured enthalpies of atomisation at 298 K", "source": "for the elements, Cox et al., CODATA Key Values for Thermodynamics, 1989; Grønvold et al., The Actinide Chalcogenides, 1984, as quoted by Chandrasekharaiah and Margrave, J. Phys. Chem. Ref. Data 23, 499, 1994", "remark": "Vibrations, and the free atoms' spin–orbit coupling, usually put such a value below the cohesive energy that is calculated without them, most of all with light or with heavy elements."}], "calculated": {"the local density approximation": [{"method": "LDA", "program": "our DFT code", "notes": ["Its PAW files were made for PBE, and in tests two programs' LDA formation energies typically differed by 0.01 eV per atom, and by 0.02 in oxides."], "values": {"formation energy": -0.395}, "minus_measured": {"formation energy": 0.223}, "volume_above_measured_percent": -4.5, "vCPU_hours": 0.013, "longest_run": "Our DFT code, LDA single point (2 atoms, 9×9×9 k-mesh): 4 s on 4 vCPUs (Intel Xeon)"}], "GGAs": [{"method": "AM05", "program": "VASP 6.6.1", "values": {"formation energy": -0.413}, "minus_measured": {"formation energy": 0.205}, "volume_above_measured_percent": 0.3}, {"method": "BLYP", "program": "our DFT code", "values": {"formation energy": -0.559}, "minus_measured": {"formation energy": 0.059}, "volume_above_measured_percent": 11.5, "vCPU_hours": 0.02, "longest_run": "Our DFT code, BLYP relaxation (2 atoms, 6×6×6 k-mesh, 5 steps): 5 s on 4 vCPUs (Intel Xeon)"}, {"method": "PBE", "program": "VASP 6.6.1", "values": {"formation energy": -0.468}, "minus_measured": {"formation energy": 0.15}, "volume_above_measured_percent": 5.1}, {"method": "PBE", "program": "our DFT code", "values": {"formation energy": -0.469}, "minus_measured": {"formation energy": 0.149}, "volume_above_measured_percent": 4.6, "vCPU_hours": 0.012, "longest_run": "Our DFT code, PBE relaxation (2 atoms, 6×6×6 k-mesh, 4 steps): 4 s on 4 vCPUs (Intel Xeon)"}, {"method": "PBEsol", "program": "our DFT code", "values": {"formation energy": -0.403}, "minus_measured": {"formation energy": 0.215}, "volume_above_measured_percent": -1.0, "vCPU_hours": 0.0089, "longest_run": "Our DFT code, PBEsol relaxation (2 atoms, 6×6×6 k-mesh, 4 steps): 3 s on 4 vCPUs (Intel Xeon)"}, {"method": "PBEsol", "program": "VASP 6.6.1", "values": {"formation energy": -0.402}, "minus_measured": {"formation energy": 0.216}, "volume_above_measured_percent": -0.9}, {"method": "revPBE", "program": "our DFT code", "values": {"formation energy": -0.497}, "minus_measured": {"formation energy": 0.121}, "volume_above_measured_percent": 7.7, "vCPU_hours": 0.019, "longest_run": "Our DFT code, revPBE single point with band energies (2 atoms, 5×5×5 k-mesh, bands at 45 k-points): 6 s on 4 vCPUs (Intel Xeon)"}, {"method": "RPBE", "program": "our DFT code", "values": {"formation energy": -0.495}, "minus_measured": {"formation energy": 0.123}, "volume_above_measured_percent": 9.0, "vCPU_hours": 0.011, "longest_run": "Our DFT code, RPBE relaxation (2 atoms, 6×6×6 k-mesh, 5 steps): 4 s on 4 vCPUs (Intel Xeon)"}], "GGAs with dispersion forces": [{"method": "BEEF-vdW", "program": "VASP 6.6.1", "values": {"formation energy": -0.48}, "minus_measured": {"formation energy": 0.138}, "volume_above_measured_percent": 7.2}, {"method": "optB86b-vdW", "program": "VASP 6.6.1", "values": {"formation energy": -0.414}, "minus_measured": {"formation energy": 0.204}, "volume_above_measured_percent": 2.0}, {"method": "optB88-vdW", "program": "VASP 6.6.1", "values": {"formation energy": -0.455}, "minus_measured": {"formation energy": 0.163}, "volume_above_measured_percent": 3.8}, {"method": "PBE+D3", "program": "our DFT code", "values": {"formation energy": -0.381}, "minus_measured": {"formation energy": 0.237}, "volume_above_measured_percent": -0.2, "vCPU_hours": 0.012, "longest_run": "Our DFT code, PBE+D3 relaxation (2 atoms, 6×6×6 k-mesh, 4 steps): 4 s on 4 vCPUs (Intel Xeon)"}, {"method": "rev-vdW-DF2", "program": "VASP 6.6.1", "values": {"formation energy": -0.424}, "minus_measured": {"formation energy": 0.194}, "volume_above_measured_percent": 2.5}, {"method": "revPBE+D3", "program": "our DFT code", "values": {"formation energy": -0.324}, "minus_measured": {"formation energy": 0.294}, "volume_above_measured_percent": -1.7, "vCPU_hours": 0.011, "longest_run": "Our DFT code, revPBE+D3 single point (2 atoms, 6×6×6 k-mesh, spin-polarised): 3 s on 4 vCPUs (Intel Xeon)"}, {"method": "rVV10", "program": "VASP 6.6.1", "values": {"formation energy": -0.432}, "minus_measured": {"formation energy": 0.186}, "volume_above_measured_percent": 5.8}, {"method": "vdW-DF-cx", "program": "VASP 6.6.1", "values": {"formation energy": -0.385}, "minus_measured": {"formation energy": 0.233}, "volume_above_measured_percent": 0.3}, {"method": "vdW-DF2", "program": "VASP 6.6.1", "values": {"formation energy": -0.515}, "minus_measured": {"formation energy": 0.103}, "volume_above_measured_percent": 14.1}, {"method": "vdW-DF3-opt2", "program": "VASP 6.6.1", "values": {"formation energy": -0.418}, "minus_measured": {"formation energy": 0.2}, "volume_above_measured_percent": 1.8}], "meta-GGAs": [{"method": "LAK", "program": "VASP 6.6.1", "values": {"formation energy": -0.611}, "minus_measured": {"formation energy": 0.007}, "volume_above_measured_percent": 6.8}, {"method": "MS2", "program": "VASP 6.6.1", "values": {"formation energy": -0.408}, "minus_measured": {"formation energy": 0.21}, "volume_above_measured_percent": -0.9}, {"method": "OFR2", "program": "VASP 6.6.1", "notes": ["In our tests this functional took one or more elements, which it isn't run on, to energies that seem too low by over 0.1 eV per atom. A compound could do the same."], "values": {"formation energy": -0.493}, "minus_measured": {"formation energy": 0.125}, "volume_above_measured_percent": -1.5}, {"method": "revTPSS", "program": "VASP 6.6.1", "notes": ["In our tests this functional took one or more elements, which it isn't run on, to energies that seem too low by over 0.1 eV per atom. A compound could do the same."], "values": {"formation energy": -0.35}, "minus_measured": {"formation energy": 0.268}, "volume_above_measured_percent": 1.0}, {"method": "r²SCAN", "program": "our DFT code", "values": {"formation energy": -0.568, "cohesive energy": 2.44}, "minus_measured": {"formation energy": 0.05, "cohesive energy": 0.06}, "volume_above_measured_percent": 1.3, "vCPU_hours": 0.017, "longest_run": "Our DFT code, r²SCAN single point (2 atoms, 6×6×6 k-mesh, spin-polarised): 4 s on 4 vCPUs (Intel Xeon)"}, {"method": "r²SCAN", "program": "VASP 6.6.1", "values": {"formation energy": -0.57, "cohesive energy": 2.43}, "minus_measured": {"formation energy": 0.048, "cohesive energy": 0.05}, "volume_above_measured_percent": 1.4}, {"method": "r²SCAN", "program": "ABINIT 10.8.3", "values": {"formation energy": -0.568}, "minus_measured": {"formation energy": 0.05}, "volume_above_measured_percent": 1.7}, {"method": "r²SCAN+D3", "program": "our DFT code", "values": {"formation energy": -0.534}, "minus_measured": {"formation energy": 0.084}, "volume_above_measured_percent": -0.5, "vCPU_hours": 0.024, "longest_run": "Our DFT code, r²SCAN+D3 single point with band energies (2 atoms, 6×6×6 k-mesh, bands at 45 k-points): 7 s on 4 vCPUs (Intel Xeon)"}, {"method": "r²SCAN+D4", "program": "our DFT code", "values": {"formation energy": -0.554}, "minus_measured": {"formation energy": 0.064}, "volume_above_measured_percent": 0.0, "vCPU_hours": 0.018, "longest_run": "Our DFT code, r²SCAN+D4 single point with band energies (2 atoms, 6×6×6 k-mesh, bands at 9 k-points): 5 s on 4 vCPUs (Intel Xeon)"}, {"method": "r²SCAN+rVV10", "program": "our DFT code", "values": {"formation energy": -0.534, "cohesive energy": 2.63}, "minus_measured": {"formation energy": 0.084, "cohesive energy": 0.25}, "volume_above_measured_percent": -0.3, "vCPU_hours": 0.04, "longest_run": "Our DFT code, r²SCAN+rVV10 single point (2 atoms, 6×6×6 k-mesh, spin-polarised): 8 s on 4 vCPUs (Intel Xeon)"}, {"method": "r²SCAN-L", "program": "VASP 6.6.1", "notes": ["In our tests this functional took one or more elements, which it isn't run on, to energies that seem too low by over 0.1 eV per atom. A compound could do the same."], "values": {"formation energy": -0.536}, "minus_measured": {"formation energy": 0.082}, "volume_above_measured_percent": 1.9}, {"method": "SCAN", "program": "VASP 6.6.1", "values": {"formation energy": -0.477}, "minus_measured": {"formation energy": 0.141}, "volume_above_measured_percent": 0.0}, {"method": "r²SCAN+rVV10, corrected for spin–orbit coupling", "program": "our DFT code", "structure_from": "r²SCAN+rVV10", "spin_orbit_shift_from": {"formation energy": "r²SCAN+rVV10+SOC in our DFT code"}, "values": {"formation energy": -0.525}, "minus_measured": {"formation energy": 0.093}, "vCPU_hours": 0.017, "longest_run": "Our DFT code, r²SCAN+rVV10+SOC single point with band energies (2 atoms, 5×5×5 k-mesh, with a search for the band edges over many further k-points): 10 s on 4 vCPUs (Intel Xeon)"}, {"method": "r²SCAN, corrected for spin–orbit coupling", "program": "our DFT code", "structure_from": "r²SCAN", "spin_orbit_shift_from": {"formation energy": "r²SCAN+SOC in our DFT code"}, "values": {"formation energy": -0.559}, "minus_measured": {"formation energy": 0.059}, "vCPU_hours": 0.023, "longest_run": "Our DFT code, r²SCAN+SOC single point with band energies (2 atoms, 5×5×5 k-mesh, with a search for the band edges over many further k-points): 18 s on 4 vCPUs (Intel Xeon)"}], "hybrid functionals": [{"method": "B3LYP", "program": "our DFT code", "values": {"formation energy": -0.674}, "minus_measured": {"formation energy": -0.056}, "volume_above_measured_percent": 8.2, "vCPU_hours": 0.31, "longest_run": "Our DFT code, B3LYP relaxation (2 atoms, 5×5×5 k-mesh, 4 steps): 40 s on 16 vCPUs (Intel Xeon)"}, {"method": "HSE06", "program": "our DFT code", "values": {"formation energy": -0.62}, "minus_measured": {"formation energy": -0.002}, "volume_above_measured_percent": 3.0, "vCPU_hours": 0.14, "longest_run": "Our DFT code, HSE06 relaxation (2 atoms, 5×5×5 k-mesh, 4 steps): 13 s on 16 vCPUs (Intel Xeon)"}, {"method": "HSE06", "program": "VASP 6.6.1", "values": {"formation energy": -0.618}, "minus_measured": {"formation energy": 0.0}, "volume_above_measured_percent": 2.8}, {"method": "HSE06+D3", "program": "our DFT code", "values": {"formation energy": -0.531}, "minus_measured": {"formation energy": 0.087}, "volume_above_measured_percent": -2.2, "vCPU_hours": 0.55, "longest_run": "Our DFT code, HSE06+D3 relaxation (2 atoms, 5×5×5 k-mesh, 4 steps): 94 s on 16 vCPUs (Intel Xeon)"}, {"method": "HSEsol", "program": "our DFT code", "values": {"formation energy": -0.583}, "minus_measured": {"formation energy": 0.035}, "volume_above_measured_percent": -0.8, "vCPU_hours": 0.37, "longest_run": "Our DFT code, HSEsol single point with band energies (2 atoms, 6×6×6 k-mesh, bands at 3 k-points): 43 s on 16 vCPUs (Intel Xeon)"}, {"method": "PBE0", "program": "our DFT code", "values": {"formation energy": -0.632}, "minus_measured": {"formation energy": -0.014}, "volume_above_measured_percent": 2.7, "vCPU_hours": 0.28, "longest_run": "Our DFT code, PBE0 relaxation (2 atoms, 5×5×5 k-mesh, 4 steps): 52 s on 16 vCPUs (Intel Xeon)"}, {"method": "r²SCAN0", "program": "our DFT code", "values": {"formation energy": -0.699}, "minus_measured": {"formation energy": -0.081}, "volume_above_measured_percent": 1.0, "vCPU_hours": 0.11, "longest_run": "Our DFT code, r²SCAN0 relaxation (2 atoms, 5×5×5 k-mesh, 3 steps): 11 s on 16 vCPUs (Intel Xeon)"}, {"method": "r²SCANh", "program": "our DFT code", "values": {"formation energy": -0.624}, "minus_measured": {"formation energy": -0.006}, "volume_above_measured_percent": 1.3, "vCPU_hours": 0.17, "longest_run": "Our DFT code, r²SCANh relaxation (2 atoms, 5×5×5 k-mesh, 2 steps): 29 s on 16 vCPUs (Intel Xeon)"}, {"method": "HSE06, corrected for spin–orbit coupling", "program": "our DFT code", "structure_from": "HSE06", "spin_orbit_shift_from": {"formation energy": "r²SCAN+SOC in our DFT code"}, "values": {"formation energy": -0.611}, "minus_measured": {"formation energy": 0.007}, "vCPU_hours": 0.11, "longest_run": "Our DFT code, HSE06+SOC single point (2 atoms, 4×4×4 k-mesh): 23 s on 16 vCPUs (Intel Xeon)"}]}}